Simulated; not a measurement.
{"formula": "MnSO4", "space_group": "Cmcm", "property": "formation and cohesive energy", "units": {"formation energy": "eV per atom", "cohesive energy": "eV per atom"}, "notes": ["A measured enthalpy of formation is usually for about 298 K, and from the elements in their standard states. It includes zero-point motion and the heat that the compound and its elements take up from 0 K, which a calculated formation energy leaves out.", "The measured volume is a single paper's, mostly at room temperature, and other papers' can differ from it by 1 or 2%.", "The starting structure is a measured one from the Crystallography Open Database, with 12 atoms in the primitive cell.", "The ground states with a U are in r²SCAN+U (U = 1.7 eV on Mn) and PBE+U (U = 3.9 eV on Mn).", "Each ground state has the lowest of a few collinear magnetic orders, which needn't be the real crystal's.", "A method without structure_from relaxed the crystal itself. Its time sums all of its runs on this crystal, with any search of magnetic orders. A method with structure_from starts from that ground state, whose runs its time leaves out, and so does one with relaxed_again_from, which then relaxes the crystal by its own method. Runs on elements and free atoms, which many crystals share, are mostly left out too. Machines differ, so like runs' times can differ severalfold. K-points are counted before symmetry."], "caution": "Some of these results are doubtful; see the notes after them.", "measured": [{"quantity": "enthalpy of formation", "value": -1.841, "conditions": "at 298 K, taken here to be of the form with space group Cmcm", "source": "assessed by DeKock, Bureau of Mines Information Circular 8910, 1982"}, {"quantity": "cohesive energy", "value": 4.53, "conditions": "as an enthalpy, which we made from the first enthalpy of formation above and the elements' measured enthalpies of atomisation at 298 K", "source": "for the elements, McBride et al., NASA Glenn Coefficients for Calculating Thermodynamic Properties of Individual Species, 2002; Cox et al., CODATA Key Values for Thermodynamics, 1989", "remark": "Vibrations, and the free atoms' spin–orbit coupling, usually put such a value below the cohesive energy that is calculated without them, most of all with light or with heavy elements."}], "calculated": {"learned potentials": [{"method": "PET-OMATPES (a learned potential that was trained on r²SCAN), at its own relaxed structure and not DFT's", "program": "UPET 0.3.1; MACE 0.3.16; ASE 3.30", "values": {"formation energy": -1.742}, "minus_measured": {"formation energy": 0.099}, "vCPU_hours": 1.6, "longest_run": "The learned potentials MACE-MPA-0, PET-MAD, PET-OMat and PET-OMATPES, relaxation in each (68 atoms): 3.0 min on 4 vCPUs (AMD EPYC)"}], "the local density approximation": [{"method": "LDA", "program": "our DFT code", "notes": ["Its PAW files were made for PBE, and in tests two programs' LDA formation energies typically differed by 0.01 eV per atom, and by 0.02 in oxides."], "values": {"formation energy": -1.621}, "minus_measured": {"formation energy": 0.22}, "volume_above_measured_percent": -6.0, "magnetic_order": "antiferromagnetic", "vCPU_hours": 0.33, "longest_run": "Our DFT code, LDA single point (12 atoms, 384 k-points, spin-polarised): 14 s on 4 vCPUs (AMD EPYC)"}], "GGAs": [{"method": "BLYP", "program": "our DFT code", "values": {"formation energy": -1.371}, "minus_measured": {"formation energy": 0.47}, "volume_above_measured_percent": 8.0, "magnetic_order": "antiferromagnetic", "vCPU_hours": 0.31, "longest_run": "Our DFT code, BLYP single point (12 atoms, 240 k-points, spin-polarised): 15 s on 4 vCPUs (AMD EPYC)"}, {"method": "PBE", "program": "VASP 6.6.1", "values": {"formation energy": -1.4}, "minus_measured": {"formation energy": 0.441}, "volume_above_measured_percent": 4.2, "magnetic_order": "antiferromagnetic"}, {"method": "PBE", "program": "our DFT code", "values": {"formation energy": -1.4}, "minus_measured": {"formation energy": 0.441}, "volume_above_measured_percent": 4.3, "magnetic_order": "antiferromagnetic", "vCPU_hours": 0.25, "longest_run": "Our DFT code, PBE single point (12 atoms, 240 k-points, spin-polarised): 15 s on 4 vCPUs (AMD EPYC)"}, {"method": "PBEsol", "program": "our DFT code", "values": {"formation energy": -1.459}, "minus_measured": {"formation energy": 0.382}, "volume_above_measured_percent": -0.9, "magnetic_order": "antiferromagnetic", "vCPU_hours": 0.35, "longest_run": "Our DFT code, PBEsol relaxation (12 atoms, 288 k-points, spin-polarised, 6 steps): 28 s on 16 vCPUs (Intel Xeon)"}, {"method": "PBEsol", "program": "VASP 6.6.1", "values": {"formation energy": -1.454}, "minus_measured": {"formation energy": 0.387}, "volume_above_measured_percent": -0.9, "magnetic_order": "antiferromagnetic"}, {"method": "revPBE", "program": "our DFT code", "values": {"formation energy": -1.288}, "minus_measured": {"formation energy": 0.553}, "volume_above_measured_percent": 9.0, "magnetic_order": "antiferromagnetic", "vCPU_hours": 0.22, "longest_run": "Our DFT code, revPBE single point (12 atoms, 240 k-points, spin-polarised): 16 s on 4 vCPUs (AMD EPYC)"}, {"method": "RPBE", "program": "our DFT code", "values": {"formation energy": -1.294}, "minus_measured": {"formation energy": 0.547}, "volume_above_measured_percent": 10.2, "magnetic_order": "antiferromagnetic", "vCPU_hours": 0.26, "longest_run": "Our DFT code, RPBE single point (12 atoms, 240 k-points, spin-polarised): 15 s on 4 vCPUs (AMD EPYC)"}], "GGAs with dispersion forces": [{"method": "BEEF-vdW", "program": "VASP 6.6.1", "values": {"formation energy": -1.471}, "minus_measured": {"formation energy": 0.37}, "volume_above_measured_percent": 5.3, "magnetic_order": "antiferromagnetic"}, {"method": "optB86b-vdW", "program": "VASP 6.6.1", "values": {"formation energy": -1.507}, "minus_measured": {"formation energy": 0.334}, "volume_above_measured_percent": -0.7, "magnetic_order": "antiferromagnetic"}, {"method": "optB88-vdW", "program": "VASP 6.6.1", "values": {"formation energy": -1.532}, "minus_measured": {"formation energy": 0.309}, "volume_above_measured_percent": 0.0, "magnetic_order": "antiferromagnetic"}, {"method": "PBE+D3", "program": "our DFT code", "caution": "Some of these results are doubtful; see the notes after them.", "values": {"formation energy": -1.475}, "minus_measured": {"formation energy": 0.366}, "volume_above_measured_percent": 0.1, "magnetic_order": "antiferromagnetic", "vCPU_hours": 0.33, "longest_run": "Our DFT code, PBE+D3 single point (12 atoms, 288 k-points, spin-polarised): 18 s on 4 vCPUs (AMD EPYC)"}, {"method": "rev-vdW-DF2", "program": "VASP 6.6.1", "values": {"formation energy": -1.488}, "minus_measured": {"formation energy": 0.353}, "volume_above_measured_percent": -0.2, "magnetic_order": "antiferromagnetic"}, {"method": "revPBE+D3", "program": "our DFT code", "caution": "Some of these results are doubtful; see the notes after them.", "values": {"formation energy": -1.429}, "minus_measured": {"formation energy": 0.412}, "volume_above_measured_percent": -0.1, "magnetic_order": "antiferromagnetic", "vCPU_hours": 0.29, "longest_run": "Our DFT code, revPBE+D3 single point (12 atoms, 288 k-points, spin-polarised): 18 s on 4 vCPUs (AMD EPYC)"}, {"method": "rVV10", "program": "VASP 6.6.1", "values": {"formation energy": -1.469}, "minus_measured": {"formation energy": 0.372}, "volume_above_measured_percent": 1.0, "magnetic_order": "antiferromagnetic"}, {"method": "vdW-DF-cx", "program": "VASP 6.6.1", "values": {"formation energy": -1.472}, "minus_measured": {"formation energy": 0.369}, "volume_above_measured_percent": -0.9, "magnetic_order": "antiferromagnetic", "notes_on_the_results": {"notes": ["Its formation energy is from antiferromagnetic fcc Mn (space group Fm-3m, not its usual form), orthorhombic S₈ (space group Fddd) and O₂ molecules."]}}, {"method": "vdW-DF2", "program": "VASP 6.6.1", "values": {"formation energy": -1.477}, "minus_measured": {"formation energy": 0.364}, "volume_above_measured_percent": 6.0, "magnetic_order": "antiferromagnetic"}, {"method": "vdW-DF3-opt2", "program": "VASP 6.6.1", "values": {"formation energy": -1.514}, "minus_measured": {"formation energy": 0.327}, "volume_above_measured_percent": -1.0, "magnetic_order": "antiferromagnetic", "notes_on_the_results": {"notes": ["Its formation energy is from antiferromagnetic fcc Mn (space group Fm-3m, not its usual form), orthorhombic S₈ (space group Fddd) and O₂ molecules."]}}, {"method": "BEEF-vdW, with its ensemble's spread", "program": "VASP 6.6.1", "relaxed_again_from": "r²SCAN+U", "magnetic_order_of_its_ground_state": "antiferromagnetic", "uncertainty_of_the_calculation": {"formation energy": 0.19}, "values": {"formation energy": -1.471}, "minus_measured": {"formation energy": 0.37}}], "meta-GGAs": [{"method": "LAK", "program": "VASP 6.6.1", "values": {"formation energy": -1.811}, "minus_measured": {"formation energy": 0.03}, "volume_above_measured_percent": 0.7, "magnetic_order": "antiferromagnetic"}, {"method": "MS2", "program": "VASP 6.6.1", "values": {"formation energy": -1.525}, "minus_measured": {"formation energy": 0.316}, "volume_above_measured_percent": -0.2, "magnetic_order": "antiferromagnetic", "notes_on_the_results": {"notes": ["Its formation energy is from antiferromagnetic distorted δ-Mn (space group I4/mmm, not its usual form), orthorhombic S₈ (space group Fddd) and O₂ molecules."]}}, {"method": "revTPSS", "program": "VASP 6.6.1", "notes": ["In our tests this functional took one or more elements, which it isn't run on, to energies that seem too low by over 0.1 eV per atom. A compound could do the same."], "values": {"formation energy": -1.401}, "minus_measured": {"formation energy": 0.44}, "volume_above_measured_percent": 1.4, "magnetic_order": "antiferromagnetic"}, {"method": "r²SCAN", "program": "our DFT code", "values": {"formation energy": -1.727, "cohesive energy": 4.65}, "minus_measured": {"formation energy": 0.114, "cohesive energy": 0.12}, "volume_above_measured_percent": -0.4, "magnetic_order": "antiferromagnetic", "vCPU_hours": 0.35, "longest_run": "Our DFT code, r²SCAN relaxation (12 atoms, 288 k-points, spin-polarised, 5 steps): 16 s on 16 vCPUs (Intel Xeon)", "notes_on_the_results": {"notes": ["Its formation energy is from antiferromagnetic δ-Mn (space group Im-3m, lower in r²SCAN than its usual form), orthorhombic S₈ (space group Fddd) and O₂ molecules."]}}, {"method": "r²SCAN", "program": "VASP 6.6.1", "values": {"formation energy": -1.728, "cohesive energy": 4.62}, "minus_measured": {"formation energy": 0.113, "cohesive energy": 0.09}, "volume_above_measured_percent": -0.3, "magnetic_order": "antiferromagnetic", "notes_on_the_results": {"notes": ["Its formation energy is from antiferromagnetic δ-Mn (space group Im-3m, lower in r²SCAN than its usual form), orthorhombic S₈ (space group Fddd) and O₂ molecules."]}}, {"method": "r²SCAN", "program": "ABINIT 10.8.3", "notes": ["With this program's PAW files, the formation energies of some oxides, nitrides and fluorides lay 0.04 to 0.07 eV per atom from another program's in tests."], "values": {"formation energy": -1.702}, "minus_measured": {"formation energy": 0.139}, "volume_above_measured_percent": -0.2, "magnetic_order": "antiferromagnetic", "notes_on_the_results": {"notes": ["Its formation energy is from antiferromagnetic δ-Mn (space group Im-3m, lower in r²SCAN than its usual form), orthorhombic S₈ (space group Fddd) and O₂ molecules."]}}, {"method": "r²SCAN+D3", "program": "our DFT code", "caution": "Some of these results are doubtful; see the notes after them.", "values": {"formation energy": -1.768}, "minus_measured": {"formation energy": 0.073}, "volume_above_measured_percent": -2.1, "magnetic_order": "antiferromagnetic", "vCPU_hours": 0.4, "longest_run": "Our DFT code, r²SCAN+D3 relaxation (12 atoms, 288 k-points, spin-polarised, 6 steps): 19 s on 16 vCPUs (AMD EPYC)"}, {"method": "r²SCAN+D4", "program": "our DFT code", "values": {"formation energy": -1.774}, "minus_measured": {"formation energy": 0.067}, "volume_above_measured_percent": -1.8, "magnetic_order": "antiferromagnetic", "vCPU_hours": 0.45, "longest_run": "Our DFT code, r²SCAN+D4 single point with band energies (12 atoms, 288 k-points, bands at 23 k-points, spin-polarised): 19 s on 16 vCPUs (Intel Xeon)"}, {"method": "r²SCAN+rVV10", "program": "our DFT code", "values": {"formation energy": -1.77, "cohesive energy": 4.76}, "minus_measured": {"formation energy": 0.071, "cohesive energy": 0.23}, "volume_above_measured_percent": -2.4, "magnetic_order": "antiferromagnetic", "vCPU_hours": 0.43, "longest_run": "Our DFT code, r²SCAN+rVV10 relaxation (12 atoms, 288 k-points, spin-polarised, 6 steps): 17 s on 16 vCPUs (Intel Xeon)", "notes_on_the_results": {"notes": ["Its formation energy is from antiferromagnetic δ-Mn (space group Im-3m, lower in r²SCAN+rVV10 than its usual form), orthorhombic S₈ (space group Fddd) and O₂ molecules."]}}, {"method": "SCAN", "program": "VASP 6.6.1", "values": {"formation energy": -1.734}, "minus_measured": {"formation energy": 0.107}, "volume_above_measured_percent": -1.3, "magnetic_order": "antiferromagnetic"}], "functionals with a Hubbard U": [{"method": "PBE+U", "program": "our DFT code", "is_fitted_to_such_measurements": true, "notes": ["The reference energies of O₂, F₂, Cl₂ and each metal with a U, and most values of U, were fitted to measured formation enthalpies, which may have included this crystal's."], "values": {"formation energy": -1.942}, "minus_measured": {"formation energy": -0.101}, "volume_above_measured_percent": 6.1, "magnetic_order": "antiferromagnetic", "vCPU_hours": 0.24, "longest_run": "Our DFT code, PBE+U single point (12 atoms, 240 k-points, spin-polarised): 17 s on 4 vCPUs (AMD EPYC)"}, {"method": "r²SCAN+U", "program": "our DFT code", "is_fitted_to_such_measurements": true, "notes": ["The reference energies of O₂, F₂, Cl₂ and each metal with a U, and most values of U, were fitted to measured formation enthalpies, which may have included this crystal's."], "values": {"formation energy": -1.848}, "minus_measured": {"formation energy": -0.007}, "volume_above_measured_percent": 0.4, "magnetic_order": "antiferromagnetic", "vCPU_hours": 0.43, "longest_run": "Our DFT code, r²SCAN+U single point (12 atoms, 288 k-points, spin-polarised): 83 s on 4 vCPUs (AMD EPYC 7R43)"}], "hybrid functionals": [{"method": "B3LYP", "program": "our DFT code", "values": {"formation energy": -1.703}, "minus_measured": {"formation energy": 0.138}, "volume_above_measured_percent": 4.6, "magnetic_order": "antiferromagnetic", "vCPU_hours": 1.2, "longest_run": "Our DFT code, B3LYP relaxation (12 atoms, 24 k-points, spin-polarised, 6 steps): 42 s on 16 vCPUs (Intel Xeon)"}, {"method": "HSE06", "program": "our DFT code", "values": {"formation energy": -1.722}, "minus_measured": {"formation energy": 0.119}, "volume_above_measured_percent": 1.9, "magnetic_order": "antiferromagnetic", "vCPU_hours": 1.1, "longest_run": "Our DFT code, HSE06 single point (12 atoms, 24 k-points, spin-polarised): 37 s on 16 vCPUs (AMD EPYC)"}, {"method": "HSEsol", "program": "our DFT code", "values": {"formation energy": -1.808}, "minus_measured": {"formation energy": 0.033}, "volume_above_measured_percent": -1.8, "magnetic_order": "antiferromagnetic", "vCPU_hours": 3.4, "longest_run": "Our DFT code, HSEsol relaxation (12 atoms, 24 k-points, spin-polarised, 6 steps): 4.0 min on 16 vCPUs (Intel Xeon)"}, {"method": "PBE0", "program": "our DFT code", "values": {"formation energy": -1.729}, "minus_measured": {"formation energy": 0.112}, "volume_above_measured_percent": 1.7, "magnetic_order": "antiferromagnetic", "vCPU_hours": 1.4, "longest_run": "Our DFT code, PBE0 single point (12 atoms, 24 k-points, spin-polarised): 53 s on 16 vCPUs (Intel Xeon)"}, {"method": "r²SCAN0", "program": "our DFT code", "values": {"formation energy": -1.876}, "minus_measured": {"formation energy": -0.035}, "volume_above_measured_percent": -1.1, "magnetic_order": "antiferromagnetic", "vCPU_hours": 1.3, "longest_run": "Our DFT code, r²SCAN0 single point (12 atoms, 24 k-points, spin-polarised): 56 s on 16 vCPUs (Intel Xeon)"}, {"method": "r²SCANh", "program": "our DFT code", "values": {"formation energy": -1.799}, "minus_measured": {"formation energy": 0.042}, "volume_above_measured_percent": -0.7, "magnetic_order": "antiferromagnetic", "vCPU_hours": 1.2, "longest_run": "Our DFT code, r²SCANh relaxation (12 atoms, 24 k-points, spin-polarised, 6 steps): 36 s on 16 vCPUs (Intel Xeon)"}], "the RPA": [{"method": "RPA", "program": "VASP 6.6.1", "structure_from": "r²SCAN+U", "magnetic_order_of_its_ground_state": "antiferromagnetic", "qualified_as": {"formation energy": "from α-Mn and O₂ molecules"}, "uncertainty_of_the_calculation": {"formation energy": 0.04, "cohesive energy": 0.06}, "notes": ["In our tests on six magnetic compounds with O, S or F and no f element, VASP's RPA missed the measured formation enthalpies by 0.05 eV per atom on average (r²SCAN by 0.08), and bound NiO 0.12 too weakly.", "The RPA's orbitals, r²SCAN's and not PBEsol's, were chosen here partly because they matched measured energies and volumes slightly better, in tests that may have included this crystal."], "values": {"formation energy": -1.75, "cohesive energy": 4.25}, "minus_measured": {"formation energy": 0.09, "cohesive energy": -0.28}}]}, "without_a_value": [{"methods": ["AM05 in VASP"], "why": "It ran, and gave no value of this that we count. Its report says: Elemental S couldn't be calculated in AM05, so there is no formation energy."}, {"methods": ["r²SCAN-L in VASP"], "why": "Our set-up doesn't run it."}, {"methods": ["OFR2 in VASP"], "why": "Our set-up doesn't run it."}, {"methods": ["AFQMC on cohesion"], "why": "Our set-up doesn't run it: As it's set up here, AFQMC walks closed shells at one k-point, so it takes only an insulator without moments, and this crystal isn't one."}, {"methods": ["diffusion Monte Carlo on cohesion"], "why": "Our set-up doesn't run it: As it's set up here, diffusion Monte Carlo takes only an insulator without moments, and this crystal isn't one."}], "notes_on_the_results": {"notes_on_several_methods": [{"methods": ["BLYP", "PBE", "PBEsol", "revPBE", "RPBE", "BEEF-vdW"], "note": "Its formation energy is from α-Mn (space group I-43m, taken as ferrimagnetic, unlike the real metal), orthorhombic S₈ (space group Fddd) and O₂ molecules."}, {"methods": ["optB86b-vdW", "optB88-vdW", "PBE+D3", "rev-vdW-DF2", "revPBE+D3", "rVV10", "vdW-DF2", "revTPSS"], "note": "Its formation energy is from antiferromagnetic γ-Mn (space group I4/mmm, not its usual form), orthorhombic S₈ (space group Fddd) and O₂ molecules."}, {"methods": ["PBE+D3", "revPBE+D3", "r²SCAN+D3", "HSE06+D3"], "note": "D3's coefficients change steeply with this crystal's size, which may have given it a false cell, energy, modulus or magnetic order."}, {"methods": ["LAK", "r²SCAN+D3", "r²SCAN+D4", "SCAN", "B3LYP", "HSE06", "HSEsol", "PBE0", "r²SCAN0", "r²SCANh"], "note": "Its formation energy is from antiferromagnetic δ-Mn (space group Im-3m, not its usual form), orthorhombic S₈ (space group Fddd) and O₂ molecules."}]}}